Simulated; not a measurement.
{"formula": "Au", "space_group": "Fm-3m", "property": "thermal expansion", "units": {"linear thermal expansion": "10⁻⁶/K"}, "notes": ["The starting structure is a measured one from the Crystallography Open Database, with 1 atom in the primitive cell.", "A method without structure_from relaxed the crystal itself. Its time sums all of its runs on this crystal, with any search of magnetic orders. A method with structure_from starts from that ground state, whose runs its time leaves out, and so does one with relaxed_again_from, which then relaxes the crystal by its own method. Runs on elements and free atoms, which many crystals share, are mostly left out too. Machines differ, so like runs' times can differ severalfold. K-points are counted before symmetry."], "notes_on_several_methods": [{"methods": "all", "note": "This first-order formula was chosen here over the full quasi-harmonic one because it matched measured expansions better, and this crystal may have been among those compared."}], "measured": [{"quantity": "linear thermal expansion", "value": 14.27, "conditions": "at 300 K", "source": "quoted by Pamato et al., Journal of Applied Crystallography, 2018"}, {"quantity": "Grüneisen parameter", "value": 2.95, "conditions": "at room temperature, from the thermodynamic definition", "source": "quoted by Graf et al., arXiv:cond-mat/0307750, 2003"}], "calculated": {"learned potentials": [{"method": "PET-MAD, quasi-harmonic to first order, on a structure that the potential relaxed and DFT didn't, at 300 K", "program": "the learned potential PET-MAD", "relaxed_again_from": "r²SCAN", "calculation": "quasi-harmonic phonons in a learned potential", "values": {"linear thermal expansion": 15.5, "Grüneisen parameter": 2.42}, "minus_measured": {"linear thermal expansion": 1.2, "Grüneisen parameter": -0.53}, "vCPU_hours": 0.043, "longest_run": "The learned potential PET-MAD, relaxation, and quasi-harmonic phonons in supercells (1-atom unit cell): 29 s on 4 vCPUs (AMD EPYC)"}, {"method": "PET-OMAD, quasi-harmonic to first order, on a structure that the potential relaxed and DFT didn't, at 300 K", "program": "the learned potential PET-OMAD", "relaxed_again_from": "r²SCAN", "calculation": "quasi-harmonic phonons in a learned potential", "values": {"linear thermal expansion": 16.4, "Grüneisen parameter": 3.31}, "minus_measured": {"linear thermal expansion": 2.1, "Grüneisen parameter": 0.36}, "vCPU_hours": 0.034, "longest_run": "The learned potential PET-OMAD, relaxation, and quasi-harmonic phonons in supercells (1-atom unit cell): 21 s on 4 vCPUs (AMD EPYC)"}, {"method": "PET-OMat, quasi-harmonic to first order, on a structure that the potential relaxed and DFT didn't, at 300 K", "program": "the learned potential PET-OMat", "relaxed_again_from": "r²SCAN", "calculation": "quasi-harmonic phonons in a learned potential", "values": {"linear thermal expansion": 25.0, "Grüneisen parameter": 4.25}, "minus_measured": {"linear thermal expansion": 10.7, "Grüneisen parameter": 1.3}, "vCPU_hours": 0.034, "longest_run": "The learned potential PET-OMat, relaxation, and quasi-harmonic phonons in supercells (1-atom unit cell): 23 s on 4 vCPUs (AMD EPYC)"}], "GGAs": [{"method": "PBEsol, quasi-harmonic to first order, at 300 K, on the crystal relaxed again in that", "program": "The DFT code; the learned potential PET-OMAD; the learned potential PET-MAD; the learned potential PET-OMat", "relaxed_again_from": "r²SCAN", "calculation": "quasi-harmonic phonons", "notes": ["Learned potentials only chose its wavevectors and screened its stability."], "values": {"linear thermal expansion": 14.9, "Grüneisen parameter": 3.2}, "minus_measured": {"linear thermal expansion": 0.6, "Grüneisen parameter": 0.25}, "vCPU_hours": 0.35, "longest_run": "PBEsol single point (6 atoms, 288 k-points): 43 s on 4 vCPUs (Intel Xeon)"}], "meta-GGAs": [{"method": "r²SCAN, quasi-harmonic to first order, at 300 K", "program": "The DFT code; the learned potential PET-OMAD; the learned potential PET-MAD; the learned potential PET-OMat", "structure_from": "r²SCAN", "calculation": "quasi-harmonic phonons", "notes": ["Learned potentials only chose its wavevectors and screened its stability."], "values": {"linear thermal expansion": 18.8, "Grüneisen parameter": 3.64}, "minus_measured": {"linear thermal expansion": 4.5, "Grüneisen parameter": 0.69}, "vCPU_hours": 0.55, "longest_run": "r²SCAN single point (6 atoms, 294 k-points): 46 s on 4 vCPUs (Intel Xeon)", "notes_on_the_results": {"notes": ["In our test the first-order coefficient in plain r²SCAN was a third too high for Au."]}}]}}